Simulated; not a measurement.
{"formula": "Sr2YTaO6", "space_group": "P2_1/c", "property": "cell", "units": {"volume": "Å³ per atom", "a": "Å", "b": "Å", "c": "Å", "β": "degrees"}, "notes": ["The measured volume is a single paper's, mostly at room temperature, and other papers' can differ from it by 1 or 2%.", "A calculated cell leaves out zero-point and thermal expansion, unless its method names them.", "The starting structure is a measured one from the Crystallography Open Database, with 20 atoms in the primitive cell.", "The measured cell has been carried to the calculated one's setting, which needn't be its paper's.", "A method without structure_from relaxed the crystal itself. Its time sums all of its runs on this crystal, with any search of magnetic orders. A method with structure_from starts from that ground state, whose runs its time leaves out, and so does one with relaxed_again_from, which then relaxes the crystal by its own method. Runs on elements and free atoms, which many crystals share, are mostly left out too. Machines differ, so like runs' times can differ severalfold. K-points are counted before symmetry."], "measured": [{"quantity": "volume", "value": 14.04, "conditions": "at 293 K", "source": "Howard et al., Acta Crystallographica B, 2005; COD 2100266"}, {"quantity": "a", "value": 5.812, "conditions": "at 293 K", "source": "Howard et al., Acta Crystallographica B, 2005; COD 2100266"}, {"quantity": "b", "value": 5.859, "conditions": "at 293 K", "source": "Howard et al., Acta Crystallographica B, 2005; COD 2100266"}, {"quantity": "c", "value": 10.075, "conditions": "at 293 K", "source": "Howard et al., Acta Crystallographica B, 2005; COD 2100266"}, {"quantity": "β", "value": 125.08, "conditions": "at 293 K", "source": "Howard et al., Acta Crystallographica B, 2005; COD 2100266"}], "calculated": {"the local density approximation": [{"method": "LDA", "program": "dft", "values": {"volume": 13.49, "a": 5.716, "b": 5.814, "c": 9.914, "β": 125}, "minus_measured": {"volume": -0.55, "a": -0.096, "b": -0.045, "c": -0.161, "β": -0.08}, "volume_above_measured_percent": -3.9, "vCPU_hours": 0.25, "longest_run": "LDA single point with band energies (20 atoms, 36 k-points, bands at 30 k-points): 29 s on 4 vCPUs (Intel Xeon)"}], "GGAs": [{"method": "BLYP", "program": "dft", "values": {"volume": 14.76, "a": 5.89, "b": 5.984, "c": 10.225, "β": 124.99}, "minus_measured": {"volume": 0.72, "a": 0.078, "b": 0.125, "c": 0.15, "β": -0.09}, "volume_above_measured_percent": 5.2, "vCPU_hours": 0.15, "longest_run": "BLYP single point with band energies (20 atoms, 36 k-points, bands at 50 k-points): 26 s on 4 vCPUs (Intel Xeon)"}, {"method": "PBE", "program": "dft", "values": {"volume": 14.37, "a": 5.84, "b": 5.928, "c": 10.132, "β": 124.99}, "minus_measured": {"volume": 0.33, "a": 0.028, "b": 0.069, "c": 0.057, "β": -0.09}, "volume_above_measured_percent": 2.3, "vCPU_hours": 0.17, "longest_run": "PBE single point with band energies (20 atoms, 36 k-points, bands at 55 k-points): 26 s on 4 vCPUs (Intel Xeon)"}, {"method": "PBEsol", "program": "dft", "values": {"volume": 13.88, "a": 5.771, "b": 5.862, "c": 10.011, "β": 124.99}, "minus_measured": {"volume": -0.16, "a": -0.041, "b": 0.003, "c": -0.064, "β": -0.09}, "volume_above_measured_percent": -1.2, "vCPU_hours": 0.15, "longest_run": "PBEsol single point (20 atoms, 150 k-points): 25 s on 4 vCPUs (Intel Xeon)"}, {"method": "revPBE", "program": "dft", "values": {"volume": 14.65, "a": 5.879, "b": 5.964, "c": 10.201, "β": 124.99}, "minus_measured": {"volume": 0.61, "a": 0.067, "b": 0.105, "c": 0.126, "β": -0.09}, "volume_above_measured_percent": 4.4, "vCPU_hours": 0.17, "longest_run": "revPBE single point (20 atoms, 140 k-points): 25 s on 4 vCPUs (Intel Xeon)"}, {"method": "RPBE", "program": "dft", "values": {"volume": 14.76, "a": 5.895, "b": 5.977, "c": 10.225, "β": 124.99}, "minus_measured": {"volume": 0.72, "a": 0.083, "b": 0.118, "c": 0.15, "β": -0.09}, "volume_above_measured_percent": 5.1, "vCPU_hours": 0.16, "longest_run": "RPBE single point with band energies (20 atoms, 36 k-points, bands at 10 k-points): 27 s on 4 vCPUs (Intel Xeon)"}], "GGAs with dispersion forces": [{"method": "PBE+D3", "program": "dft", "values": {"volume": 14.09, "a": 5.802, "b": 5.89, "c": 10.067, "β": 125}, "minus_measured": {"volume": 0.05, "a": -0.01, "b": 0.031, "c": -0.008, "β": -0.08}, "volume_above_measured_percent": 0.4, "vCPU_hours": 0.16, "longest_run": "PBE+D3 single point (20 atoms, 150 k-points): 25 s on 4 vCPUs (Intel Xeon)"}, {"method": "revPBE+D3", "program": "dft", "values": {"volume": 14.12, "a": 5.809, "b": 5.892, "c": 10.078, "β": 125.01}, "minus_measured": {"volume": 0.08, "a": -0.003, "b": 0.033, "c": 0.003, "β": -0.07}, "volume_above_measured_percent": 0.6, "vCPU_hours": 0.13, "longest_run": "revPBE+D3 single point (20 atoms, 150 k-points): 25 s on 4 vCPUs (Intel Xeon)"}], "meta-GGAs": [{"method": "r²SCAN", "program": "dft", "values": {"volume": 14.09, "a": 5.808, "b": 5.883, "c": 10.069, "β": 125.03}, "minus_measured": {"volume": 0.05, "a": -0.004, "b": 0.024, "c": -0.006, "β": -0.05}, "volume_above_measured_percent": 0.4, "vCPU_hours": 0.19, "longest_run": "r²SCAN single point (20 atoms, 36 k-points, spin-polarised): 23 s on 4 vCPUs (Intel Xeon)"}, {"method": "r²SCAN+D3", "program": "dft", "values": {"volume": 13.97, "a": 5.79, "b": 5.867, "c": 10.042, "β": 125.03}, "minus_measured": {"volume": -0.07, "a": -0.022, "b": 0.008, "c": -0.033, "β": -0.05}, "volume_above_measured_percent": -0.5, "vCPU_hours": 0.17, "longest_run": "r²SCAN+D3 single point (20 atoms, 36 k-points, spin-polarised): 23 s on 4 vCPUs (Intel Xeon)"}, {"method": "r²SCAN+D4", "program": "dft", "values": {"volume": 14.01, "a": 5.797, "b": 5.873, "c": 10.052, "β": 125.03}, "minus_measured": {"volume": -0.03, "a": -0.015, "b": 0.014, "c": -0.023, "β": -0.05}, "volume_above_measured_percent": -0.2, "vCPU_hours": 0.18, "longest_run": "r²SCAN+D4 single point (20 atoms, 36 k-points, spin-polarised): 23 s on 4 vCPUs (Intel Xeon)"}, {"method": "r²SCAN+rVV10", "program": "dft", "values": {"volume": 13.97, "a": 5.791, "b": 5.866, "c": 10.042, "β": 125.03}, "minus_measured": {"volume": -0.07, "a": -0.021, "b": 0.007, "c": -0.033, "β": -0.05}, "volume_above_measured_percent": -0.5, "vCPU_hours": 0.24, "longest_run": "r²SCAN+rVV10 single point (20 atoms, 24 k-points): 20 s on 4 vCPUs (Intel Xeon)"}], "hybrid functionals": [{"method": "B3LYP", "program": "dft", "values": {"volume": 14.39, "a": 5.842, "b": 5.93, "c": 10.14, "β": 125.01}, "minus_measured": {"volume": 0.35, "a": 0.03, "b": 0.071, "c": 0.065, "β": -0.07}, "volume_above_measured_percent": 2.5, "vCPU_hours": 0.49, "longest_run": "B3LYP relaxation (20 atoms, 12 k-points, 5 steps): 45 s on 16 vCPUs (Intel Xeon)"}, {"method": "HSE06", "program": "dft", "values": {"volume": 14.03, "a": 5.796, "b": 5.878, "c": 10.057, "β": 125}, "minus_measured": {"volume": -0.01, "a": -0.016, "b": 0.019, "c": -0.018, "β": -0.08}, "volume_above_measured_percent": 0.0, "vCPU_hours": 0.45, "longest_run": "r²SCAN single point with band energies (20 atoms, 36 k-points, bands at 10 k-points): 31 s on 4 vCPUs (Intel Xeon)"}, {"method": "HSE06+D3", "program": "dft", "values": {"volume": 13.68, "a": 5.747, "b": 5.829, "c": 9.971, "β": 125.02}, "minus_measured": {"volume": -0.36, "a": -0.065, "b": -0.03, "c": -0.104, "β": -0.06}, "volume_above_measured_percent": -2.6, "vCPU_hours": 0.5, "longest_run": "HSE06 single point with band energies (20 atoms, 24 k-points, bands at 4 k-points): 41 s on 16 vCPUs (AMD EPYC)"}, {"method": "HSEsol", "program": "dft", "values": {"volume": 13.7, "a": 5.75, "b": 5.835, "c": 9.973, "β": 125.01}, "minus_measured": {"volume": -0.34, "a": -0.062, "b": -0.024, "c": -0.102, "β": -0.07}, "volume_above_measured_percent": -2.4, "vCPU_hours": 1.4, "longest_run": "HSEsol relaxation (20 atoms, 12 k-points, 6 steps): 2.6 min on 16 vCPUs (Intel Xeon)"}, {"method": "PBE0", "program": "dft", "values": {"volume": 14.03, "a": 5.796, "b": 5.878, "c": 10.055, "β": 125.01}, "minus_measured": {"volume": -0.01, "a": -0.016, "b": 0.019, "c": -0.02, "β": -0.07}, "volume_above_measured_percent": -0.1, "vCPU_hours": 0.49, "longest_run": "PBE0 relaxation (20 atoms, 12 k-points, 4 steps): 29 s on 16 vCPUs (Intel Xeon)"}, {"method": "r²SCAN0", "program": "dft", "values": {"volume": 13.9, "a": 5.783, "b": 5.855, "c": 10.027, "β": 125.03}, "minus_measured": {"volume": -0.14, "a": -0.029, "b": -0.004, "c": -0.048, "β": -0.05}, "volume_above_measured_percent": -1.0, "vCPU_hours": 0.45, "longest_run": "r²SCAN0 relaxation (20 atoms, 12 k-points, 5 steps): 25 s on 16 vCPUs (AMD EPYC)"}, {"method": "r²SCANh", "program": "dft", "values": {"volume": 14.01, "a": 5.797, "b": 5.871, "c": 10.052, "β": 125.04}, "minus_measured": {"volume": -0.03, "a": -0.015, "b": 0.012, "c": -0.023, "β": -0.04}, "volume_above_measured_percent": -0.2, "vCPU_hours": 0.5, "longest_run": "r²SCANh relaxation (20 atoms, 12 k-points, 4 steps): 31 s on 16 vCPUs (AMD EPYC)"}]}}